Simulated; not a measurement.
{"formula": "HoPt2", "space_group": "Fd-3m", "property": "cell", "units": {"volume": "Å³ per atom", "a": "Å"}, "notes": ["The measured volume is a single paper's, mostly at room temperature, and other papers' can differ from it by 1 or 2%.", "A calculated cell leaves out zero-point and thermal expansion, unless its method names them.", "The starting structure is a measured one from the Crystallography Open Database, with 6 atoms in the primitive cell.", "Our PAW files hold the 4f electrons of Ho in the core, as those of a trivalent ion, so its 4f moments and levels are left out unless a method treats that shell by name.", "A method without structure_from relaxed the crystal itself. Its time sums all of its runs on this crystal, with any search of magnetic orders. A method with structure_from starts from that ground state, whose runs its time leaves out, and so does one with relaxed_again_from, which then relaxes the crystal by its own method. Runs on elements and free atoms, which many crystals share, are mostly left out too. Machines differ, so like runs' times can differ severalfold. K-points are counted before symmetry."], "measured": [{"quantity": "volume", "value": 18.19, "conditions": "at an unlisted temperature", "source": "Transactions of the Metallurgical Society of AIME 236, 1509, 1966; COD 1537883"}, {"quantity": "a", "value": 7.586, "conditions": "at an unlisted temperature", "source": "Transactions of the Metallurgical Society of AIME 236, 1509, 1966; COD 1537883"}], "calculated": {"learned potentials": [{"method": "MACE-MPA-0 (a learned potential that was trained on PBE), at its own relaxed structure and not DFT's", "program": "UPET 0.3.1; MACE 0.3.16; ASE 3.30", "calculation": "a look by learned potentials", "values": {"volume": 18.82}, "minus_measured": {"volume": 0.63}, "vCPU_hours": 0.12, "longest_run": "The learned potentials MACE-MPA-0, PET-MAD, PET-OMat and PET-OMATPES, relaxation in each (1 atom): 28 s on 4 vCPUs (AMD EPYC)", "time_is_shared_with": ["PET-OMat"]}, {"method": "PET-OMat (a learned potential that was trained on PBE), at its own relaxed structure and not DFT's", "program": "UPET 0.3.1; MACE 0.3.16; ASE 3.30", "calculation": "a look by learned potentials", "values": {"volume": 18.77}, "minus_measured": {"volume": 0.58}, "vCPU_hours": 0.12, "longest_run": "The learned potentials MACE-MPA-0, PET-MAD, PET-OMat and PET-OMATPES, relaxation in each (1 atom): 28 s on 4 vCPUs (AMD EPYC)", "time_is_shared_with": ["MACE-MPA-0"]}], "the local density approximation": [{"method": "LDA", "program": "our DFT code", "values": {"volume": 17.64, "a": 7.509}, "minus_measured": {"volume": -0.55, "a": -0.077}, "volume_above_measured_percent": -3.0, "vCPU_hours": 0.049, "longest_run": "Our DFT code, LDA relaxation (6 atoms, 7×7×7 k-mesh, 4 steps): 11 s on 4 vCPUs (Intel Xeon)"}], "GGAs": [{"method": "AM05", "program": "VASP 6.6.1", "values": {"volume": 17.97, "a": 7.555}, "minus_measured": {"volume": -0.22, "a": -0.031}, "volume_above_measured_percent": -1.2}, {"method": "BLYP", "program": "our DFT code", "values": {"volume": 19.79, "a": 7.802}, "minus_measured": {"volume": 1.6, "a": 0.216}, "volume_above_measured_percent": 8.8, "vCPU_hours": 0.06, "longest_run": "Our DFT code, BLYP relaxation (6 atoms, 7×7×7 k-mesh, 5 steps): 15 s on 4 vCPUs (Intel Xeon)"}, {"method": "PBE", "program": "VASP 6.6.1", "values": {"volume": 18.81, "a": 7.671}, "minus_measured": {"volume": 0.62, "a": 0.085}, "volume_above_measured_percent": 3.4}, {"method": "PBE", "program": "our DFT code", "values": {"volume": 18.81, "a": 7.671}, "minus_measured": {"volume": 0.62, "a": 0.085}, "volume_above_measured_percent": 3.4, "vCPU_hours": 0.058, "longest_run": "Our DFT code, PBE relaxation (6 atoms, 7×7×7 k-mesh, 5 steps): 15 s on 4 vCPUs (Intel Xeon)"}, {"method": "PBEsol", "program": "our DFT code", "values": {"volume": 18.05, "a": 7.567}, "minus_measured": {"volume": -0.14, "a": -0.019}, "volume_above_measured_percent": -0.7, "vCPU_hours": 0.057, "longest_run": "Our DFT code, PBEsol relaxation (6 atoms, 7×7×7 k-mesh, 5 steps): 13 s on 4 vCPUs (Intel Xeon)"}, {"method": "PBEsol", "program": "VASP 6.6.1", "values": {"volume": 18.05, "a": 7.566}, "minus_measured": {"volume": -0.14, "a": -0.02}, "volume_above_measured_percent": -0.8}, {"method": "revPBE", "program": "our DFT code", "values": {"volume": 19.09, "a": 7.71}, "minus_measured": {"volume": 0.9, "a": 0.124}, "volume_above_measured_percent": 5.0, "vCPU_hours": 0.23, "longest_run": "Our DFT code, revPBE single point (12 atoms, 216 k-points, spin-polarised, light settings): 57 s on 4 vCPUs (Intel Xeon)"}, {"method": "RPBE", "program": "our DFT code", "values": {"volume": 19.21, "a": 7.725}, "minus_measured": {"volume": 1.02, "a": 0.139}, "volume_above_measured_percent": 5.6, "vCPU_hours": 0.19, "longest_run": "Our DFT code, RPBE single point (12 atoms, 216 k-points, spin-polarised, light settings): 44 s on 4 vCPUs (Intel Xeon)"}], "GGAs with dispersion forces": [{"method": "BEEF-vdW", "program": "VASP 6.6.1", "values": {"volume": 19.08, "a": 7.707}, "minus_measured": {"volume": 0.89, "a": 0.121}, "volume_above_measured_percent": 4.9}, {"method": "optB86b-vdW", "program": "VASP 6.6.1", "values": {"volume": 18.4, "a": 7.615}, "minus_measured": {"volume": 0.21, "a": 0.029}, "volume_above_measured_percent": 1.1}, {"method": "optB88-vdW", "program": "VASP 6.6.1", "values": {"volume": 18.77, "a": 7.666}, "minus_measured": {"volume": 0.58, "a": 0.08}, "volume_above_measured_percent": 3.2}, {"method": "PBE+D3", "program": "our DFT code", "values": {"volume": 18.22, "a": 7.59}, "minus_measured": {"volume": 0.03, "a": 0.004}, "volume_above_measured_percent": 0.1, "vCPU_hours": 0.059, "longest_run": "Our DFT code, PBE+D3 relaxation (6 atoms, 7×7×7 k-mesh, 5 steps): 14 s on 4 vCPUs (Intel Xeon)"}, {"method": "rev-vdW-DF2", "program": "VASP 6.6.1", "values": {"volume": 18.44, "a": 7.621}, "minus_measured": {"volume": 0.25, "a": 0.035}, "volume_above_measured_percent": 1.4}, {"method": "revPBE+D3", "program": "our DFT code", "values": {"volume": 17.99, "a": 7.557}, "minus_measured": {"volume": -0.2, "a": -0.029}, "volume_above_measured_percent": -1.1, "vCPU_hours": 0.16, "longest_run": "Our DFT code, revPBE+D3 single point (12 atoms, 216 k-points, spin-polarised, light settings): 28 s on 4 vCPUs (Intel Xeon)"}, {"method": "rVV10", "program": "VASP 6.6.1", "values": {"volume": 19.36, "a": 7.745}, "minus_measured": {"volume": 1.17, "a": 0.159}, "volume_above_measured_percent": 6.4}, {"method": "vdW-DF-cx", "program": "VASP 6.6.1", "values": {"volume": 18.14, "a": 7.579}, "minus_measured": {"volume": -0.05, "a": -0.007}, "volume_above_measured_percent": -0.3}, {"method": "vdW-DF2", "program": "VASP 6.6.1", "values": {"volume": 20.48, "a": 7.892}, "minus_measured": {"volume": 2.29, "a": 0.306}, "volume_above_measured_percent": 12.6}, {"method": "vdW-DF3-opt2", "program": "VASP 6.6.1", "values": {"volume": 18.38, "a": 7.612}, "minus_measured": {"volume": 0.19, "a": 0.026}, "volume_above_measured_percent": 1.0}], "meta-GGAs": [{"method": "LAK", "program": "VASP 6.6.1", "values": {"volume": 19.05, "a": 7.704}, "minus_measured": {"volume": 0.86, "a": 0.118}, "volume_above_measured_percent": 4.7}, {"method": "MS2", "program": "VASP 6.6.1", "values": {"volume": 17.97, "a": 7.556}, "minus_measured": {"volume": -0.22, "a": -0.03}, "volume_above_measured_percent": -1.2}, {"method": "OFR2", "program": "VASP 6.6.1", "values": {"volume": 18.13, "a": 7.577}, "minus_measured": {"volume": -0.06, "a": -0.009}, "volume_above_measured_percent": -0.4}, {"method": "revTPSS", "program": "VASP 6.6.1", "values": {"volume": 18.13, "a": 7.577}, "minus_measured": {"volume": -0.06, "a": -0.009}, "volume_above_measured_percent": -0.4}, {"method": "r²SCAN", "program": "our DFT code", "values": {"volume": 18.39, "a": 7.614}, "minus_measured": {"volume": 0.2, "a": 0.028}, "volume_above_measured_percent": 1.1}, {"method": "r²SCAN", "program": "VASP 6.6.1", "values": {"volume": 18.4, "a": 7.615}, "minus_measured": {"volume": 0.21, "a": 0.029}, "volume_above_measured_percent": 1.2}, {"method": "r²SCAN+D3", "program": "our DFT code", "values": {"volume": 18.13, "a": 7.578}, "minus_measured": {"volume": -0.06, "a": -0.008}, "volume_above_measured_percent": -0.3, "vCPU_hours": 0.16, "longest_run": "Our DFT code, r²SCAN+D3 single point (12 atoms, 256 k-points, spin-polarised, light settings): 22 s on 4 vCPUs (Intel Xeon)"}, {"method": "r²SCAN+D4", "program": "our DFT code", "values": {"volume": 18.25, "a": 7.594}, "minus_measured": {"volume": 0.06, "a": 0.008}, "volume_above_measured_percent": 0.3, "vCPU_hours": 0.18, "longest_run": "Our DFT code, r²SCAN+D4 single point (12 atoms, 256 k-points, spin-polarised, light settings): 19 s on 4 vCPUs (Intel Xeon)"}, {"method": "r²SCAN+rVV10", "program": "our DFT code", "values": {"volume": 18.16, "a": 7.582}, "minus_measured": {"volume": -0.03, "a": -0.004}, "volume_above_measured_percent": -0.1}, {"method": "SCAN", "program": "VASP 6.6.1", "values": {"volume": 17.86, "a": 7.539}, "minus_measured": {"volume": -0.33, "a": -0.047}, "volume_above_measured_percent": -1.8}], "hybrid functionals": [{"method": "B3LYP", "program": "our DFT code", "values": {"volume": 19.15, "a": 7.717}, "minus_measured": {"volume": 0.96, "a": 0.131}, "volume_above_measured_percent": 5.3, "vCPU_hours": 1.3, "longest_run": "Our DFT code, B3LYP relaxation (6 atoms, 5×5×5 k-mesh, 5 steps): 79 s on 16 vCPUs (AMD EPYC)"}, {"method": "HSE06", "program": "our DFT code", "values": {"volume": 18.33, "a": 7.605}, "minus_measured": {"volume": 0.14, "a": 0.019}, "volume_above_measured_percent": 0.7}, {"method": "HSE06+D3", "program": "our DFT code", "values": {"volume": 17.54, "a": 7.495}, "minus_measured": {"volume": -0.65, "a": -0.091}, "volume_above_measured_percent": -3.6, "vCPU_hours": 1.2, "longest_run": "Our DFT code, HSE06+D3 single point (6 atoms, 5×5×5 k-mesh, spin-polarised): 89 s on 16 vCPUs (Intel Xeon)"}, {"method": "HSEsol", "program": "our DFT code", "values": {"volume": 17.86, "a": 7.54}, "minus_measured": {"volume": -0.33, "a": -0.046}, "volume_above_measured_percent": -1.8, "vCPU_hours": 1.1, "longest_run": "Our DFT code, HSEsol relaxation (6 atoms, 5×5×5 k-mesh, 5 steps): 91 s on 16 vCPUs (AMD EPYC)"}, {"method": "PBE0", "program": "our DFT code", "values": {"volume": 18.32, "a": 7.605}, "minus_measured": {"volume": 0.13, "a": 0.019}, "volume_above_measured_percent": 0.7, "vCPU_hours": 0.99, "longest_run": "Our DFT code, PBE0 relaxation (6 atoms, 5×5×5 k-mesh, 4 steps): 69 s on 16 vCPUs (AMD EPYC)"}, {"method": "r²SCAN0", "program": "our DFT code", "values": {"volume": 18.09, "a": 7.572}, "minus_measured": {"volume": -0.1, "a": -0.014}, "volume_above_measured_percent": -0.6, "vCPU_hours": 1.6, "longest_run": "Our DFT code, r²SCAN0 single point (6 atoms, 5×5×5 k-mesh, spin-polarised): 1.7 min on 16 vCPUs (Intel Xeon)"}, {"method": "r²SCANh", "program": "our DFT code", "values": {"volume": 18.24, "a": 7.593}, "minus_measured": {"volume": 0.05, "a": 0.007}, "volume_above_measured_percent": 0.3, "vCPU_hours": 1.5, "longest_run": "Our DFT code, r²SCANh relaxation (6 atoms, 5×5×5 k-mesh, 4 steps): 2.1 min on 16 vCPUs (Intel Xeon)"}]}, "without_a_value": [{"methods": ["HSE06 in VASP"], "why": "Our set-up doesn't run it."}, {"methods": ["r²SCAN in ABINIT"], "why": "Our set-up doesn't run it."}, {"methods": ["r²SCAN-L in VASP"], "why": "Our set-up doesn't run it."}]}